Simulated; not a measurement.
{"formula": "Dy2S3", "space_group": "Pnma", "property": "magnetic order and moments", "units": {}, "notes": ["A real order can be non-collinear, or repeat over a longer distance than any of the few arrangements that are calculated.", "A calculated order is given here only by its sort, so an antiferromagnetic one may have another pattern than the measured one.", "The measured volume is a single paper's, mostly at room temperature, and other papers' can differ from it by 1 or 2%.", "The starting structure is a measured one from the Crystallography Open Database, with 20 atoms in the primitive cell.", "Our PAW files hold the 4f electrons of Dy in the core, as those of a trivalent ion, so its 4f moments and levels are left out unless a method treats that shell by name.", "A method without structure_from relaxed the crystal itself. Its time sums all of its runs on this crystal, with any search of magnetic orders. A method with structure_from starts from that ground state, whose runs its time leaves out, and so does one with relaxed_again_from, which then relaxes the crystal by its own method. Runs on elements and free atoms, which many crystals share, are mostly left out too. Machines differ, so like runs' times can differ severalfold. K-points are counted before symmetry."], "measured": [{"quantity": "magnetic order", "value": "antiferromagnetic", "conditions": "at low temperature", "source": "quoted by the paper “Successive weak-ferromagnetic transitions in α-Sm₂S₃”", "remark": "The calculation holds the 4f electrons of Dy in the core, and so leaves out their moments."}], "calculated": {"the local density approximation": [{"method": "LDA, among collinear orders", "program": "our DFT code", "values": {"magnetic order": "none"}, "volume_above_measured_percent": -6.2, "vCPU_hours": 0.39, "longest_run": "Our DFT code, LDA relaxation (20 atoms, 60 k-points, 6 steps): 34 s on 16 vCPUs (Intel Xeon)"}], "GGAs": [{"method": "AM05, among collinear orders", "program": "VASP 6.6.1", "values": {"magnetic order": "none"}, "volume_above_measured_percent": -3.3}, {"method": "BLYP, among collinear orders", "program": "our DFT code", "values": {"magnetic order": "none"}, "volume_above_measured_percent": 7.7, "vCPU_hours": 0.52, "longest_run": "Our DFT code, BLYP relaxation (20 atoms, 40 k-points, 11 steps): 4.4 min on 4 vCPUs (Intel Xeon)"}, {"method": "PBE, among collinear orders", "program": "VASP 6.6.1", "values": {"magnetic order": "none"}, "volume_above_measured_percent": 1.0}, {"method": "PBE, among collinear orders", "program": "our DFT code", "values": {"magnetic order": "none"}, "volume_above_measured_percent": 1.0, "vCPU_hours": 0.31, "longest_run": "Our DFT code, PBE relaxation (20 atoms, 40 k-points, 6 steps): 1.9 min on 4 vCPUs (Intel Xeon)"}, {"method": "PBEsol, among collinear orders", "program": "our DFT code", "values": {"magnetic order": "none"}, "volume_above_measured_percent": -3.6, "vCPU_hours": 0.35, "longest_run": "Our DFT code, PBEsol relaxation (20 atoms, 40 k-points, 6 steps): 2.2 min on 4 vCPUs (Intel Xeon)"}, {"method": "PBEsol, among collinear orders", "program": "VASP 6.6.1", "values": {"magnetic order": "none"}, "volume_above_measured_percent": -3.6}, {"method": "revPBE, among collinear orders", "program": "our DFT code", "values": {"magnetic order": "none"}, "volume_above_measured_percent": 3.4, "vCPU_hours": 0.35, "longest_run": "Our DFT code, revPBE relaxation (20 atoms, 40 k-points, 7 steps): 2.3 min on 4 vCPUs (Intel Xeon)"}, {"method": "RPBE, among collinear orders", "program": "our DFT code", "values": {"magnetic order": "none"}, "volume_above_measured_percent": 4.3, "vCPU_hours": 0.45, "longest_run": "Our DFT code, RPBE relaxation (20 atoms, 40 k-points, 9 steps): 3.8 min on 4 vCPUs (Intel Xeon)"}], "GGAs with dispersion forces": [{"method": "BEEF-vdW, among collinear orders", "program": "VASP 6.6.1", "values": {"magnetic order": "none"}, "volume_above_measured_percent": 1.9}, {"method": "optB86b-vdW, among collinear orders", "program": "VASP 6.6.1", "values": {"magnetic order": "none"}, "volume_above_measured_percent": -1.4}, {"method": "optB88-vdW, among collinear orders", "program": "VASP 6.6.1", "values": {"magnetic order": "none"}, "volume_above_measured_percent": 0.3}, {"method": "PBE+D3, among collinear orders", "program": "our DFT code", "values": {"magnetic order": "none"}, "volume_above_measured_percent": -2.7, "vCPU_hours": 0.3, "longest_run": "Our DFT code, PBE+D3 relaxation (20 atoms, 40 k-points, 5 steps): 92 s on 4 vCPUs (Intel Xeon)"}, {"method": "rev-vdW-DF2, among collinear orders", "program": "VASP 6.6.1", "values": {"magnetic order": "none"}, "volume_above_measured_percent": -1.3}, {"method": "revPBE+D3, among collinear orders", "program": "our DFT code", "values": {"magnetic order": "none"}, "volume_above_measured_percent": -3.9, "vCPU_hours": 0.34, "longest_run": "Our DFT code, revPBE+D3 relaxation (20 atoms, 40 k-points, 6 steps): 1.8 min on 4 vCPUs (Intel Xeon)"}, {"method": "rVV10, among collinear orders", "program": "VASP 6.6.1", "values": {"magnetic order": "none"}, "volume_above_measured_percent": 2.7}, {"method": "vdW-DF-cx, among collinear orders", "program": "VASP 6.6.1", "values": {"magnetic order": "none"}, "volume_above_measured_percent": -2.7}, {"method": "vdW-DF2, among collinear orders", "program": "VASP 6.6.1", "values": {"magnetic order": "none"}, "volume_above_measured_percent": 8.3}, {"method": "vdW-DF3-opt2, among collinear orders", "program": "VASP 6.6.1", "values": {"magnetic order": "none"}, "volume_above_measured_percent": -1.8}], "meta-GGAs": [{"method": "LAK, among collinear orders", "program": "VASP 6.6.1", "values": {"magnetic order": "none"}, "volume_above_measured_percent": 3.6}, {"method": "MS2, among collinear orders", "program": "VASP 6.6.1", "values": {"magnetic order": "none"}, "volume_above_measured_percent": -1.3}, {"method": "revTPSS, among collinear orders", "program": "VASP 6.6.1", "values": {"magnetic order": "none"}, "volume_above_measured_percent": -0.7}, {"method": "r²SCAN+D3, among collinear orders", "program": "our DFT code", "values": {"magnetic order": "none"}, "volume_above_measured_percent": -1.4, "vCPU_hours": 0.21, "longest_run": "Our DFT code, r²SCAN+D3 single point (20 atoms, 24 k-points, spin-polarised): 38 s on 4 vCPUs (Intel Xeon)"}, {"method": "r²SCAN+D4, among collinear orders", "program": "our DFT code", "values": {"magnetic order": "none"}, "volume_above_measured_percent": -0.8, "vCPU_hours": 0.25, "longest_run": "Our DFT code, r²SCAN+D4 single point (20 atoms, 24 k-points, spin-polarised): 38 s on 4 vCPUs (Intel Xeon)"}, {"method": "r²SCAN+rVV10, among collinear orders", "program": "our DFT code", "values": {"magnetic order": "none"}, "volume_above_measured_percent": -1.0, "vCPU_hours": 0.23, "longest_run": "Our DFT code, r²SCAN+rVV10 single point (20 atoms, 24 k-points, spin-polarised): 41 s on 4 vCPUs (Intel Xeon)"}, {"method": "r²SCAN, among collinear orders", "program": "our DFT code", "values": {"magnetic order": "none"}, "volume_above_measured_percent": 0.2, "vCPU_hours": 0.22, "longest_run": "Our DFT code, r²SCAN single point (20 atoms, 24 k-points, spin-polarised): 37 s on 4 vCPUs (Intel Xeon)"}, {"method": "r²SCAN, among collinear orders", "program": "VASP 6.6.1", "values": {"magnetic order": "none"}, "volume_above_measured_percent": 0.3}, {"method": "SCAN, among collinear orders", "program": "VASP 6.6.1", "values": {"magnetic order": "none"}, "volume_above_measured_percent": -1.0}], "hybrid functionals": [{"method": "B3LYP, among a few collinear orders from r²SCAN's search", "program": "our DFT code", "values": {"magnetic order": "none"}, "volume_above_measured_percent": 5.1, "vCPU_hours": 3.7, "longest_run": "Our DFT code, B3LYP relaxation (20 atoms, 18 k-points, 8 steps): 8.9 min on 16 vCPUs (AMD EPYC)"}, {"method": "HSE06+D3, among a few collinear orders from r²SCAN's search", "program": "our DFT code", "values": {"magnetic order": "none"}, "volume_above_measured_percent": -4.8, "vCPU_hours": 4.1, "longest_run": "Our DFT code, HSE06+D3 relaxation (20 atoms, 18 k-points, 6 steps): 8.1 min on 16 vCPUs (AMD EPYC)"}, {"method": "HSE06, among a few collinear orders from r²SCAN's search", "program": "our DFT code", "values": {"magnetic order": "none"}, "volume_above_measured_percent": -0.2, "vCPU_hours": 2.2, "longest_run": "Our DFT code, HSE06 relaxation (20 atoms, 18 k-points, 4 steps): 3.5 min on 16 vCPUs (AMD EPYC)"}, {"method": "HSEsol, among a few collinear orders from r²SCAN's search", "program": "our DFT code", "values": {"magnetic order": "none"}, "volume_above_measured_percent": -3.2, "vCPU_hours": 3.1, "longest_run": "Our DFT code, HSEsol relaxation (20 atoms, 18 k-points, 6 steps): 6.9 min on 16 vCPUs (AMD EPYC)"}, {"method": "PBE0, among a few collinear orders from r²SCAN's search", "program": "our DFT code", "values": {"magnetic order": "none"}, "volume_above_measured_percent": -0.2, "vCPU_hours": 2.4, "longest_run": "Our DFT code, PBE0 relaxation (20 atoms, 18 k-points, 4 steps): 3.5 min on 16 vCPUs (AMD EPYC)"}, {"method": "r²SCAN0, among a few collinear orders from r²SCAN's search", "program": "our DFT code", "values": {"magnetic order": "none"}, "volume_above_measured_percent": -0.3, "vCPU_hours": 1.9, "longest_run": "Our DFT code, r²SCAN0 relaxation (20 atoms, 18 k-points, 4 steps): 3.6 min on 16 vCPUs (AMD EPYC)"}, {"method": "r²SCANh, among a few collinear orders from r²SCAN's search", "program": "our DFT code", "values": {"magnetic order": "none"}, "volume_above_measured_percent": 0.0, "vCPU_hours": 1.9, "longest_run": "Our DFT code, r²SCANh relaxation (20 atoms, 18 k-points, 4 steps): 3.3 min on 16 vCPUs (AMD EPYC)"}]}, "without_a_value": [{"methods": ["HSE06 in VASP"], "why": "Our set-up doesn't run it."}, {"methods": ["r²SCAN in ABINIT"], "why": "Our set-up doesn't run it."}, {"methods": ["r²SCAN-L in VASP"], "why": "Our set-up doesn't run it."}, {"methods": ["OFR2 in VASP"], "why": "Our set-up doesn't run it."}]}